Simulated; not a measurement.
{"formula": "LiF", "space_group": "Fm-3m", "property": "sound and Debye temperature", "units": {"longitudinal speed of sound": "km/s", "Debye temperature": "K"}, "notes": ["The starting structure is a measured one from the Crystallography Open Database, with 2 atoms in the primitive cell.", "A method without structure_from relaxed the crystal itself. Its time sums all of its runs on this crystal, with any search of magnetic orders. A method with structure_from starts from that ground state, whose runs its time leaves out, and so does one with relaxed_again_from, which then relaxes the crystal by its own method. Runs on elements and free atoms, which many crystals share, are mostly left out too. Machines differ, so like runs' times can differ severalfold. K-points are counted before symmetry."], "measured": [{"quantity": "longitudinal speed of sound", "value": 7.32, "source": "quoted by Belomestnykh, 2004"}, {"quantity": "Debye temperature", "value": 700, "conditions": "for the lattice at 273 K, from the elastic constants, on a single crystal", "source": "quoted by Raransky et al., Journal of Physical Studies, 2011"}], "calculated": {"the local density approximation": [{"method": "LDA, from the elastic constants", "program": "our DFT code", "structure_from": "LDA", "calculation": "Christoffel's equation for sound", "values": {"longitudinal speed of sound": 7.68, "Debye temperature": 781}, "minus_measured": {"longitudinal speed of sound": 0.36, "Debye temperature": 81}, "vCPU_hours": 0.0033, "longest_run": "Our DFT code, LDA relaxation in a fixed cell for the elastic constants (2 atoms, 11×11×11 k-mesh, 1 step): 2 s on 4 vCPUs (Intel Xeon)"}], "GGAs": [{"method": "AM05, from the elastic constants", "program": "VASP 6.6.1", "structure_from": "AM05", "calculation": "Christoffel's equation for sound", "values": {"longitudinal speed of sound": 7.11, "Debye temperature": 699}, "minus_measured": {"longitudinal speed of sound": -0.21, "Debye temperature": -1}}, {"method": "BLYP, from the elastic constants", "program": "our DFT code", "structure_from": "BLYP", "calculation": "Christoffel's equation for sound", "values": {"longitudinal speed of sound": 7.01, "Debye temperature": 661}, "minus_measured": {"longitudinal speed of sound": -0.31, "Debye temperature": -39}, "vCPU_hours": 0.0022, "longest_run": "Our DFT code, BLYP relaxation in a fixed cell for the elastic constants (2 atoms, 10×10×10 k-mesh, 1 step): 1 s on 4 vCPUs (Intel Xeon)"}, {"method": "PBE, from the elastic constants", "program": "our DFT code", "structure_from": "PBE", "calculation": "Christoffel's equation for sound", "values": {"longitudinal speed of sound": 7.09, "Debye temperature": 681}, "minus_measured": {"longitudinal speed of sound": -0.23, "Debye temperature": -19}, "vCPU_hours": 0.0067, "longest_run": "Our DFT code, PBE relaxation in a fixed cell for the elastic constants (2 atoms, 10×10×10 k-mesh, 1 step): 3 s on 4 vCPUs (Intel Xeon)"}, {"method": "PBEsol, from the elastic constants", "program": "our DFT code", "structure_from": "PBEsol", "calculation": "Christoffel's equation for sound", "values": {"longitudinal speed of sound": 7.27, "Debye temperature": 721}, "minus_measured": {"longitudinal speed of sound": -0.05, "Debye temperature": 21}, "vCPU_hours": 0.0067, "longest_run": "Our DFT code, PBEsol relaxation in a fixed cell for the elastic constants (2 atoms, 10×10×10 k-mesh, 1 step): 3 s on 4 vCPUs (Intel Xeon)"}, {"method": "revPBE, from the elastic constants", "program": "our DFT code", "structure_from": "revPBE", "calculation": "Christoffel's equation for sound", "values": {"longitudinal speed of sound": 6.78, "Debye temperature": 632}, "minus_measured": {"longitudinal speed of sound": -0.54, "Debye temperature": -68}, "vCPU_hours": 0.0033, "longest_run": "Our DFT code, revPBE relaxation in a fixed cell for the elastic constants (2 atoms, 10×10×10 k-mesh, 1 step): 2 s on 4 vCPUs (Intel Xeon)"}, {"method": "RPBE, from the elastic constants", "program": "our DFT code", "structure_from": "RPBE", "calculation": "Christoffel's equation for sound", "values": {"longitudinal speed of sound": 6.77, "Debye temperature": 625}, "minus_measured": {"longitudinal speed of sound": -0.55, "Debye temperature": -75}, "vCPU_hours": 0.0022, "longest_run": "Our DFT code, RPBE relaxation in a fixed cell for the elastic constants (2 atoms, 10×10×10 k-mesh, 1 step): 1 s on 4 vCPUs (Intel Xeon)"}], "GGAs with dispersion forces": [{"method": "BEEF-vdW, from the elastic constants", "program": "VASP 6.6.1", "structure_from": "BEEF-vdW", "calculation": "Christoffel's equation for sound", "values": {"longitudinal speed of sound": 7.04, "Debye temperature": 677}, "minus_measured": {"longitudinal speed of sound": -0.28, "Debye temperature": -23}}, {"method": "optB86b-vdW, from the elastic constants", "program": "VASP 6.6.1", "structure_from": "optB86b-vdW", "calculation": "Christoffel's equation for sound", "values": {"longitudinal speed of sound": 7.33, "Debye temperature": 731}, "minus_measured": {"longitudinal speed of sound": 0.01, "Debye temperature": 31}}, {"method": "optB88-vdW, from the elastic constants", "program": "VASP 6.6.1", "structure_from": "optB88-vdW", "calculation": "Christoffel's equation for sound", "values": {"longitudinal speed of sound": 7.37, "Debye temperature": 731}, "minus_measured": {"longitudinal speed of sound": 0.05, "Debye temperature": 31}}, {"method": "PBE+D3, from the elastic constants", "program": "our DFT code", "structure_from": "PBE+D3", "calculation": "Christoffel's equation for sound", "values": {"longitudinal speed of sound": 7.4, "Debye temperature": 738}, "minus_measured": {"longitudinal speed of sound": 0.08, "Debye temperature": 38}, "vCPU_hours": 0.0067, "longest_run": "Our DFT code, PBE+D3 relaxation in a fixed cell for the elastic constants (2 atoms, 10×10×10 k-mesh, 1 step): 4 s on 4 vCPUs (Intel Xeon)"}, {"method": "rev-vdW-DF2, from the elastic constants", "program": "VASP 6.6.1", "structure_from": "rev-vdW-DF2", "calculation": "Christoffel's equation for sound", "values": {"longitudinal speed of sound": 7.29, "Debye temperature": 721}, "minus_measured": {"longitudinal speed of sound": -0.03, "Debye temperature": 21}}, {"method": "revPBE+D3, from the elastic constants", "program": "our DFT code", "structure_from": "revPBE+D3", "calculation": "Christoffel's equation for sound", "values": {"longitudinal speed of sound": 7.39, "Debye temperature": 747}, "minus_measured": {"longitudinal speed of sound": 0.07, "Debye temperature": 47}, "vCPU_hours": 0.0033, "longest_run": "Our DFT code, revPBE+D3 relaxation in a fixed cell for the elastic constants (2 atoms, 10×10×10 k-mesh, 1 step): 2 s on 4 vCPUs (Intel Xeon)"}, {"method": "rVV10, from the elastic constants", "program": "VASP 6.6.1", "structure_from": "rVV10", "calculation": "Christoffel's equation for sound", "values": {"longitudinal speed of sound": 7.36, "Debye temperature": 719}, "minus_measured": {"longitudinal speed of sound": 0.04, "Debye temperature": 19}}, {"method": "vdW-DF-cx, from the elastic constants", "program": "VASP 6.6.1", "structure_from": "vdW-DF-cx", "calculation": "Christoffel's equation for sound", "values": {"longitudinal speed of sound": 7.3, "Debye temperature": 728}, "minus_measured": {"longitudinal speed of sound": -0.02, "Debye temperature": 28}}, {"method": "vdW-DF2, from the elastic constants", "program": "VASP 6.6.1", "structure_from": "vdW-DF2", "calculation": "Christoffel's equation for sound", "values": {"longitudinal speed of sound": 7.2, "Debye temperature": 691}, "minus_measured": {"longitudinal speed of sound": -0.12, "Debye temperature": -9}}, {"method": "vdW-DF3-opt2, from the elastic constants", "program": "VASP 6.6.1", "structure_from": "vdW-DF3-opt2", "calculation": "Christoffel's equation for sound", "values": {"longitudinal speed of sound": 7.38, "Debye temperature": 734}, "minus_measured": {"longitudinal speed of sound": 0.06, "Debye temperature": 34}}], "meta-GGAs": [{"method": "LAK, from the elastic constants", "program": "VASP 6.6.1", "relaxed_again_from": "LAK", "calculation": "Christoffel's equation for sound", "values": {"longitudinal speed of sound": 7.53, "Debye temperature": 751}, "minus_measured": {"longitudinal speed of sound": 0.21, "Debye temperature": 51}, "notes_on_the_results": {"notes": ["VASP left the PAW compensation charge out of the functional (LNOAUGXC), except in each run's rough start in PBEsol.", "The strained cells have a finer grid for the orbitals than the relaxation had (PREC = Accurate)."]}}, {"method": "MS2, from the elastic constants", "program": "VASP 6.6.1", "structure_from": "MS2", "calculation": "Christoffel's equation for sound", "values": {"longitudinal speed of sound": 7.46, "Debye temperature": 741}, "minus_measured": {"longitudinal speed of sound": 0.14, "Debye temperature": 41}}, {"method": "r²SCAN+D3, from the elastic constants", "program": "our DFT code", "structure_from": "r²SCAN+D3", "calculation": "Christoffel's equation for sound", "values": {"longitudinal speed of sound": 7.7, "Debye temperature": 784}, "minus_measured": {"longitudinal speed of sound": 0.38, "Debye temperature": 84}, "vCPU_hours": 0.014, "longest_run": "Our DFT code, r²SCAN+D3 relaxation in a fixed cell for the elastic constants (2 atoms, 11×11×11 k-mesh, 1 step): 7 s on 4 vCPUs (Intel Xeon)"}, {"method": "r²SCAN+D4, from the elastic constants", "program": "our DFT code", "structure_from": "r²SCAN+D4", "calculation": "Christoffel's equation for sound", "values": {"longitudinal speed of sound": 7.59, "Debye temperature": 766}, "minus_measured": {"longitudinal speed of sound": 0.27, "Debye temperature": 66}, "vCPU_hours": 0.01, "longest_run": "Our DFT code, r²SCAN+D4 relaxation in a fixed cell for the elastic constants (2 atoms, 10×10×10 k-mesh, 1 step): 3 s on 4 vCPUs (Intel Xeon)"}, {"method": "r²SCAN+rVV10, from the elastic constants", "program": "our DFT code", "structure_from": "r²SCAN+rVV10", "calculation": "Christoffel's equation for sound", "values": {"longitudinal speed of sound": 7.65, "Debye temperature": 773}, "minus_measured": {"longitudinal speed of sound": 0.33, "Debye temperature": 73}, "vCPU_hours": 0.0067, "longest_run": "Our DFT code, r²SCAN+rVV10 relaxation in a fixed cell for the elastic constants (2 atoms, 10×10×10 k-mesh, 1 step): 3 s on 4 vCPUs (Intel Xeon)"}, {"method": "r²SCAN, from the elastic constants", "program": "our DFT code", "structure_from": "r²SCAN", "calculation": "Christoffel's equation for sound", "values": {"longitudinal speed of sound": 7.55, "Debye temperature": 759}, "minus_measured": {"longitudinal speed of sound": 0.23, "Debye temperature": 59}, "vCPU_hours": 0.0067, "longest_run": "Our DFT code, r²SCAN relaxation in a fixed cell for the elastic constants (2 atoms, 10×10×10 k-mesh, 1 step): 4 s on 4 vCPUs (Intel Xeon)"}, {"method": "r²SCAN, from the elastic constants", "program": "VASP 6.6.1", "relaxed_again_from": "r²SCAN", "calculation": "Christoffel's equation for sound", "values": {"longitudinal speed of sound": 7.56, "Debye temperature": 759}, "minus_measured": {"longitudinal speed of sound": 0.24, "Debye temperature": 59}, "notes_on_the_results": {"notes": ["VASP left the PAW compensation charge out of the functional (LNOAUGXC), except in each run's rough start in PBEsol.", "The strained cells have a finer grid for the orbitals than the relaxation had (PREC = Accurate)."]}}, {"method": "SCAN, from the elastic constants", "program": "VASP 6.6.1", "relaxed_again_from": "SCAN", "calculation": "Christoffel's equation for sound", "values": {"longitudinal speed of sound": 7.59, "Debye temperature": 764}, "minus_measured": {"longitudinal speed of sound": 0.27, "Debye temperature": 64}, "notes_on_the_results": {"notes": ["VASP left the PAW compensation charge out of the functional (LNOAUGXC), except in each run's rough start in PBEsol.", "The strained cells have a finer grid for the orbitals than the relaxation had (PREC = Accurate)."]}}], "hybrid functionals": [{"method": "B3LYP, from the polycrystal's moduli", "program": "our DFT code", "structure_from": "B3LYP", "calculation": "small strains in a hybrid", "notes": ["Our DFT code strained the relaxed crystal in B3LYP. Its stresses are corrected for a coarse k-mesh by runs of r²SCAN."], "values": {"Debye temperature": 712}, "minus_measured": {"Debye temperature": 12}, "vCPU_hours": 0.048, "longest_run": "Our DFT code, B3LYP relaxation in a fixed cell for the elastic constants (2 atoms, 6×6×6 k-mesh, 1 step): 6 s on 16 vCPUs (AMD EPYC)"}, {"method": "HSE06+D3, from the polycrystal's moduli", "program": "our DFT code", "structure_from": "HSE06+D3", "calculation": "small strains in HSE06", "notes": ["Our DFT code strained the relaxed crystal in HSE06+D3. Its stresses are corrected for a coarse k-mesh by runs of r²SCAN+rVV10."], "values": {"Debye temperature": 788}, "minus_measured": {"Debye temperature": 88}, "vCPU_hours": 0.088, "longest_run": "Our DFT code, HSE06+D3 relaxation in a fixed cell for the elastic constants (2 atoms, 6×6×6 k-mesh, 1 step): 11 s on 16 vCPUs (Intel Xeon)"}, {"method": "HSE06, from the polycrystal's moduli", "program": "our DFT code", "structure_from": "HSE06", "calculation": "small strains in HSE06", "notes": ["Our DFT code strained the relaxed crystal in HSE06. Its stresses are corrected for a coarse k-mesh by runs of r²SCAN."], "values": {"Debye temperature": 726}, "minus_measured": {"Debye temperature": 26}, "vCPU_hours": 0.072, "longest_run": "Our DFT code, r²SCAN relaxation in a fixed cell for the elastic constants (2 atoms, 10×10×10 k-mesh, 1 step): 7 s on 4 vCPUs (Intel Xeon)"}, {"method": "HSEsol, from the polycrystal's moduli", "program": "our DFT code", "structure_from": "HSEsol", "calculation": "small strains in a hybrid", "notes": ["Our DFT code strained the relaxed crystal in HSEsol. Its stresses are corrected for a coarse k-mesh by runs of r²SCAN."], "values": {"Debye temperature": 755}, "minus_measured": {"Debye temperature": 55}, "vCPU_hours": 0.032, "longest_run": "Our DFT code, r²SCAN relaxation in a fixed cell for the elastic constants (2 atoms, 10×10×10 k-mesh, 1 step): 3 s on 4 vCPUs (AMD EPYC)"}, {"method": "PBE0, from the polycrystal's moduli", "program": "our DFT code", "structure_from": "PBE0", "calculation": "small strains in a hybrid", "notes": ["Our DFT code strained the relaxed crystal in PBE0. Its stresses are corrected for a coarse k-mesh by runs of r²SCAN."], "values": {"Debye temperature": 728}, "minus_measured": {"Debye temperature": 28}, "vCPU_hours": 0.039, "longest_run": "Our DFT code, PBE0 relaxation in a fixed cell for the elastic constants (2 atoms, 6×6×6 k-mesh, 1 step): 4 s on 16 vCPUs (AMD EPYC)"}, {"method": "r²SCAN0, from the polycrystal's moduli", "program": "our DFT code", "structure_from": "r²SCAN0", "calculation": "small strains in a hybrid", "notes": ["Our DFT code strained the relaxed crystal in r²SCAN0. Its stresses are corrected for a coarse k-mesh by runs of r²SCAN."], "values": {"Debye temperature": 779}, "minus_measured": {"Debye temperature": 79}, "vCPU_hours": 0.07, "longest_run": "Our DFT code, r²SCAN0 relaxation in a fixed cell for the elastic constants (2 atoms, 6×6×6 k-mesh, 1 step): 7 s on 16 vCPUs (AMD EPYC)"}, {"method": "r²SCANh, from the polycrystal's moduli", "program": "our DFT code", "structure_from": "r²SCANh", "calculation": "small strains in a hybrid", "notes": ["Our DFT code strained the relaxed crystal in r²SCANh. Its stresses are corrected for a coarse k-mesh by runs of r²SCAN."], "values": {"Debye temperature": 768}, "minus_measured": {"Debye temperature": 68}, "vCPU_hours": 0.039, "longest_run": "Our DFT code, r²SCANh relaxation in a fixed cell for the elastic constants (2 atoms, 6×6×6 k-mesh, 1 step): 3 s on 16 vCPUs (AMD EPYC)"}]}, "without_a_value": [{"methods": ["Christoffel's equation for sound, on revTPSS in VASP"], "why": "Our set-up doesn't run it: It has no ground state to start from."}, {"methods": ["Christoffel's equation for sound, on OFR2 in VASP"], "why": "Our set-up doesn't run it: It has no ground state to start from."}]}